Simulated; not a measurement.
{"formula": "Sr", "space_group": "Fm-3m", "property": "Sommerfeld coefficient", "units": {"Sommerfeld coefficient": "mJ/(mol K²)"}, "notes": ["A measured coefficient includes the enhancement of the electrons' mass by phonons and by spin fluctuations.", "The measured volume is a single paper's, mostly at room temperature, and other papers' can differ from it by 1 or 2%.", "A value from a ground state's bands leaves out spin–orbit coupling.", "The starting structure is a measured one from the Crystallography Open Database, with 1 atom in the primitive cell.", "Each ground state has the lowest of a few collinear magnetic orders, which needn't be the real crystal's.", "A method without structure_from relaxed the crystal itself. Its time sums all of its runs on this crystal, with any search of magnetic orders. A method with structure_from starts from that ground state, whose runs its time leaves out, and so does one with relaxed_again_from, which then relaxes the crystal by its own method. Runs on elements and free atoms, which many crystals share, are mostly left out too. Machines differ, so like runs' times can differ severalfold. K-points are counted before symmetry."], "measured": [{"quantity": "Sommerfeld coefficient", "value": 3.6, "conditions": "from the heat capacity", "source": "quoted by Wikipedia"}], "calculated": {"the local density approximation": [{"method": "LDA's bands alone, averaged over about 0.1 eV", "program": "our DFT code", "values": {"Sommerfeld coefficient": 1.85}, "minus_measured": {"Sommerfeld coefficient": -1.75}, "volume_above_measured_percent": -13.8, "magnetic_order": "none", "vCPU_hours": 0.012, "longest_run": "Our DFT code, LDA relaxation (1 atom, 16×16×16 k-mesh, 4 steps): 5 s on 4 vCPUs (AMD EPYC)"}], "GGAs": [{"method": "AM05's bands alone, averaged over about 0.1 eV", "program": "VASP 6.6.1", "values": {"Sommerfeld coefficient": 2.46}, "minus_measured": {"Sommerfeld coefficient": -1.14}, "volume_above_measured_percent": -5.2, "magnetic_order": "none"}, {"method": "BLYP's bands alone, averaged over about 0.1 eV", "program": "our DFT code", "values": {"Sommerfeld coefficient": 2.7}, "minus_measured": {"Sommerfeld coefficient": -0.9}, "volume_above_measured_percent": -0.4, "magnetic_order": "none", "vCPU_hours": 0.01, "longest_run": "Our DFT code, BLYP relaxation (1 atom, 12×12×12 k-mesh, 4 steps): 3 s on 4 vCPUs (AMD EPYC)"}, {"method": "PBE's bands alone, averaged over about 0.1 eV", "program": "our DFT code", "values": {"Sommerfeld coefficient": 3.26}, "minus_measured": {"Sommerfeld coefficient": -0.34}, "volume_above_measured_percent": -2.8, "magnetic_order": "none", "vCPU_hours": 0.032, "longest_run": "Our DFT code, PBE relaxation (1 atom, 12×12×12 k-mesh, spin-polarised, 5 steps): 17 s on 4 vCPUs (Intel Xeon)"}, {"method": "PBEsol's bands alone, averaged over about 0.1 eV", "program": "our DFT code", "values": {"Sommerfeld coefficient": 2.62}, "minus_measured": {"Sommerfeld coefficient": -0.98}, "volume_above_measured_percent": -7.9, "magnetic_order": "none", "vCPU_hours": 0.03, "longest_run": "Our DFT code, PBEsol relaxation (1 atom, 12×12×12 k-mesh, spin-polarised, 6 steps): 14 s on 4 vCPUs (Intel Xeon)"}, {"method": "revPBE's bands alone, averaged over about 0.1 eV", "program": "our DFT code", "qualified_as": {"Sommerfeld coefficient": "in its own ferromagnetic order"}, "values": {"Sommerfeld coefficient": 3.39}, "minus_measured": {"Sommerfeld coefficient": -0.21}, "volume_above_measured_percent": 2.1, "magnetic_order": "ferromagnetic, undecided", "vCPU_hours": 0.054, "longest_run": "Our DFT code, revPBE relaxation (1 atom, 15×15×15 k-mesh, spin-polarised, 2 steps): 14 s on 4 vCPUs (Intel Xeon)"}, {"method": "RPBE's bands alone, averaged over about 0.1 eV", "program": "our DFT code", "qualified_as": {"Sommerfeld coefficient": "in its own ferromagnetic order"}, "values": {"Sommerfeld coefficient": 3.37}, "minus_measured": {"Sommerfeld coefficient": -0.23}, "volume_above_measured_percent": 3.5, "magnetic_order": "ferromagnetic, undecided", "vCPU_hours": 0.042, "longest_run": "Our DFT code, RPBE single point with band energies (1 atom, 15×15×15 k-mesh, bands at 132 k-points, spin-polarised): 11 s on 4 vCPUs (Intel Xeon)"}], "GGAs with dispersion forces": [{"method": "BEEF-vdW's bands alone, averaged over about 0.1 eV", "program": "VASP 6.6.1", "values": {"Sommerfeld coefficient": 3.32}, "minus_measured": {"Sommerfeld coefficient": -0.28}, "volume_above_measured_percent": -1.3, "magnetic_order": "none"}, {"method": "optB86b-vdW's bands alone, averaged over about 0.1 eV", "program": "VASP 6.6.1", "values": {"Sommerfeld coefficient": 1.95}, "minus_measured": {"Sommerfeld coefficient": -1.65}, "volume_above_measured_percent": -7.4, "magnetic_order": "none"}, {"method": "optB88-vdW's bands alone, averaged over about 0.1 eV", "program": "VASP 6.6.1", "values": {"Sommerfeld coefficient": 1.75}, "minus_measured": {"Sommerfeld coefficient": -1.85}, "volume_above_measured_percent": -7.7, "magnetic_order": "none"}, {"method": "PBE+D3's bands alone, averaged over about 0.1 eV", "program": "our DFT code", "values": {"Sommerfeld coefficient": 2.72}, "minus_measured": {"Sommerfeld coefficient": -0.88}, "volume_above_measured_percent": -7.5, "magnetic_order": "none", "vCPU_hours": 0.033, "longest_run": "Our DFT code, PBE+D3 relaxation (1 atom, 12×12×12 k-mesh, spin-polarised, 6 steps): 16 s on 4 vCPUs (Intel Xeon)"}, {"method": "rev-vdW-DF2's bands alone, averaged over about 0.1 eV", "program": "VASP 6.6.1", "values": {"Sommerfeld coefficient": 1.96}, "minus_measured": {"Sommerfeld coefficient": -1.64}, "volume_above_measured_percent": -7.1, "magnetic_order": "none"}, {"method": "revPBE+D3's bands alone, averaged over about 0.1 eV", "program": "our DFT code", "values": {"Sommerfeld coefficient": 3.01}, "minus_measured": {"Sommerfeld coefficient": -0.59}, "volume_above_measured_percent": -6.3, "magnetic_order": "none", "vCPU_hours": 0.043, "longest_run": "Our DFT code, revPBE+D3 relaxation (1 atom, 12×12×12 k-mesh, spin-polarised, 5 steps): 20 s on 4 vCPUs (Intel Xeon)"}, {"method": "rVV10's bands alone, averaged over about 0.1 eV", "program": "VASP 6.6.1", "values": {"Sommerfeld coefficient": 1.97}, "minus_measured": {"Sommerfeld coefficient": -1.63}, "volume_above_measured_percent": -6.8, "magnetic_order": "none"}, {"method": "vdW-DF-cx's bands alone, averaged over about 0.1 eV", "program": "VASP 6.6.1", "values": {"Sommerfeld coefficient": 2.05}, "minus_measured": {"Sommerfeld coefficient": -1.55}, "volume_above_measured_percent": -7.4, "magnetic_order": "none"}, {"method": "vdW-DF2's bands alone, averaged over about 0.1 eV", "program": "VASP 6.6.1", "values": {"Sommerfeld coefficient": 1.98}, "minus_measured": {"Sommerfeld coefficient": -1.62}, "volume_above_measured_percent": -3.3, "magnetic_order": "none"}, {"method": "vdW-DF3-opt2's bands alone, averaged over about 0.1 eV", "program": "VASP 6.6.1", "values": {"Sommerfeld coefficient": 1.84}, "minus_measured": {"Sommerfeld coefficient": -1.76}, "volume_above_measured_percent": -8.0, "magnetic_order": "none"}], "meta-GGAs": [{"method": "LAK's bands alone, averaged over about 0.1 eV", "program": "VASP 6.6.1", "values": {"Sommerfeld coefficient": 3.45}, "minus_measured": {"Sommerfeld coefficient": -0.15}, "volume_above_measured_percent": 1.5, "magnetic_order": "none"}, {"method": "MS2's bands alone, averaged over about 0.1 eV", "program": "VASP 6.6.1", "values": {"Sommerfeld coefficient": 2.76}, "minus_measured": {"Sommerfeld coefficient": -0.84}, "volume_above_measured_percent": -3.7, "magnetic_order": "none"}, {"method": "OFR2's bands alone, averaged over about 0.1 eV", "program": "VASP 6.6.1", "values": {"Sommerfeld coefficient": 3.17}, "minus_measured": {"Sommerfeld coefficient": -0.43}, "volume_above_measured_percent": -3.7, "magnetic_order": "none"}, {"method": "revTPSS's bands alone, averaged over about 0.1 eV", "program": "VASP 6.6.1", "values": {"Sommerfeld coefficient": 2.8}, "minus_measured": {"Sommerfeld coefficient": -0.8}, "volume_above_measured_percent": -3.8, "magnetic_order": "none"}]}, "without_a_value": [{"methods": ["SCAN in VASP"], "why": "It gave no result. The electrons did not reach self-consistency."}]}